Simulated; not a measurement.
{"formula": "AuSn", "space_group": "P6_3/mmc", "property": "formation and cohesive energy", "units": {"formation energy": "eV per atom", "cohesive energy": "eV per atom"}, "notes": ["A measured enthalpy of formation is usually for about 298 K, and from the elements in their standard states. It includes zero-point motion and the heat that the compound and its elements take up from 0 K, which a calculated formation energy leaves out.", "The measured volume is a single paper's, mostly at room temperature, and other papers' can differ from it by 1 or 2%.", "The starting structure is a measured one from the Crystallography Open Database, with 4 atoms in the primitive cell.", "A method without structure_from relaxed the crystal itself. Its time sums all of its runs on this crystal, with any search of magnetic orders. A method with structure_from starts from that ground state, whose runs its time leaves out, and so does one with relaxed_again_from, which then relaxes the crystal by its own method. Runs on elements and free atoms, which many crystals share, are mostly left out too. Machines differ, so like runs' times can differ severalfold. K-points are counted before symmetry."], "notes_on_several_methods": [{"methods": ["r²SCAN", "r²SCAN+D3", "r²SCAN+D4", "r²SCAN, corrected for spin–orbit coupling"], "note": "Grey tin, the reference for Sn, really lies about 0.02 eV per atom below white tin, the metal (Mehl et al., arXiv:2010.07168), and r²SCAN makes that 0.13. So a metal's formation energy can be about 0.1 eV too high for each Sn atom, as our fit to measured intermetallics also finds, with a wide scatter. That changes its energy above competing phases only as far as elemental Sn is one of those competing phases."}], "measured": [{"quantity": "enthalpy of formation", "value": -0.158, "conditions": "at 273 K, by metal solution calorimetry, taken here to be of the form with space group P6_3/mmc", "source": "quoted by Plaza, thesis, 1967"}, {"quantity": "cohesive energy", "value": 3.62, "conditions": "as an enthalpy, which we made from the first enthalpy of formation above and the elements' measured enthalpies of atomisation at 298 K", "source": "for the elements, Li, A Compendium of Geochemistry, 2000, Table I-2, mostly from the NBS tables of 1982; Cox et al., CODATA Key Values for Thermodynamics, 1989", "remark": "Vibrations, and the free atoms' spin–orbit coupling, usually put such a value below the cohesive energy that is calculated without them, most of all with light or with heavy elements."}], "calculated": {"learned potentials": [{"method": "MACE-MPA-0 (a learned potential that was trained on PBE), at its own relaxed structure and not DFT's", "program": "UPET 0.3.1; MACE 0.3.16; ASE 3.30", "values": {"formation energy": -0.182}, "minus_measured": {"formation energy": -0.024}, "vCPU_hours": 0.72, "longest_run": "The learned potentials MACE-MPA-0, PET-MAD, PET-OMat and PET-OMATPES, relaxation in each (27 atoms): 88 s on 4 vCPUs (Intel Xeon)", "time_is_shared_with": ["PET-MAD", "PET-OMATPES", "PET-OMat"]}, {"method": "PET-MAD (a learned potential that was trained on r²SCAN), at its own relaxed structure and not DFT's", "program": "UPET 0.3.1; MACE 0.3.16; ASE 3.30", "values": {"formation energy": -0.119}, "minus_measured": {"formation energy": 0.039}, "vCPU_hours": 0.72, "longest_run": "The learned potentials MACE-MPA-0, PET-MAD, PET-OMat and PET-OMATPES, relaxation in each (27 atoms): 88 s on 4 vCPUs (Intel Xeon)", "time_is_shared_with": ["PET-OMATPES", "PET-OMat", "MACE-MPA-0"]}, {"method": "PET-OMat (a learned potential that was trained on PBE), at its own relaxed structure and not DFT's", "program": "UPET 0.3.1; MACE 0.3.16; ASE 3.30", "values": {"formation energy": -0.21}, "minus_measured": {"formation energy": -0.052}, "vCPU_hours": 0.72, "longest_run": "The learned potentials MACE-MPA-0, PET-MAD, PET-OMat and PET-OMATPES, relaxation in each (27 atoms): 88 s on 4 vCPUs (Intel Xeon)", "time_is_shared_with": ["PET-MAD", "PET-OMATPES", "MACE-MPA-0"]}, {"method": "PET-OMATPES (a learned potential that was trained on r²SCAN), at its own relaxed structure and not DFT's", "program": "UPET 0.3.1; MACE 0.3.16; ASE 3.30", "values": {"formation energy": -0.125}, "minus_measured": {"formation energy": 0.033}, "vCPU_hours": 0.72, "longest_run": "The learned potentials MACE-MPA-0, PET-MAD, PET-OMat and PET-OMATPES, relaxation in each (27 atoms): 88 s on 4 vCPUs (Intel Xeon)", "time_is_shared_with": ["PET-MAD", "PET-OMat", "MACE-MPA-0"]}], "the local density approximation": [{"method": "LDA", "program": "our DFT code", "notes": ["Its PAW files were made for PBE, and in tests two programs' LDA formation energies typically differed by 0.01 eV per atom, and by 0.02 in oxides."], "values": {"formation energy": -0.205}, "minus_measured": {"formation energy": -0.047}, "volume_above_measured_percent": -1.8, "vCPU_hours": 0.056, "longest_run": "Our DFT code, LDA relaxation (4 atoms, 3,072 k-points, 5 steps): 16 s on 4 vCPUs (AMD EPYC)"}], "GGAs": [{"method": "AM05", "program": "VASP 6.6.1", "values": {"formation energy": -0.195}, "minus_measured": {"formation energy": -0.037}, "volume_above_measured_percent": 0.9}, {"method": "BLYP", "program": "our DFT code", "values": {"formation energy": -0.158}, "minus_measured": {"formation energy": 0.0}, "volume_above_measured_percent": 16.7, "vCPU_hours": 0.063, "longest_run": "Our DFT code, BLYP relaxation (4 atoms, 2,700 k-points, 5 steps): 19 s on 4 vCPUs (AMD EPYC)"}, {"method": "PBE", "program": "VASP 6.6.1", "values": {"formation energy": -0.186}, "minus_measured": {"formation energy": -0.028}, "volume_above_measured_percent": 6.9}, {"method": "PBE", "program": "our DFT code", "values": {"formation energy": -0.185}, "minus_measured": {"formation energy": -0.027}, "volume_above_measured_percent": 6.9, "vCPU_hours": 0.061, "longest_run": "Our DFT code, PBE relaxation (4 atoms, 2,700 k-points, 6 steps): 18 s on 4 vCPUs (AMD EPYC)"}, {"method": "PBEsol", "program": "our DFT code", "values": {"formation energy": -0.197}, "minus_measured": {"formation energy": -0.039}, "volume_above_measured_percent": 0.9, "vCPU_hours": 0.058, "longest_run": "Our DFT code, PBEsol relaxation (4 atoms, 2,700 k-points, 5 steps): 16 s on 4 vCPUs (AMD EPYC)"}, {"method": "PBEsol", "program": "VASP 6.6.1", "values": {"formation energy": -0.196}, "minus_measured": {"formation energy": -0.038}, "volume_above_measured_percent": 1.0}, {"method": "revPBE", "program": "our DFT code", "values": {"formation energy": -0.172}, "minus_measured": {"formation energy": -0.014}, "volume_above_measured_percent": 9.3, "vCPU_hours": 0.062, "longest_run": "Our DFT code, revPBE relaxation (4 atoms, 2,700 k-points, 5 steps): 17 s on 4 vCPUs (AMD EPYC)"}, {"method": "RPBE", "program": "our DFT code", "values": {"formation energy": -0.167}, "minus_measured": {"formation energy": -0.009}, "volume_above_measured_percent": 10.3, "vCPU_hours": 0.07, "longest_run": "Our DFT code, RPBE relaxation (4 atoms, 2,700 k-points, 6 steps): 21 s on 4 vCPUs (AMD EPYC)"}], "GGAs with dispersion forces": [{"method": "BEEF-vdW", "program": "VASP 6.6.1", "values": {"formation energy": -0.139}, "minus_measured": {"formation energy": 0.019}, "volume_above_measured_percent": 11.4}, {"method": "optB86b-vdW", "program": "VASP 6.6.1", "values": {"formation energy": -0.174}, "minus_measured": {"formation energy": -0.016}, "volume_above_measured_percent": 4.0}, {"method": "optB88-vdW", "program": "VASP 6.6.1", "values": {"formation energy": -0.178}, "minus_measured": {"formation energy": -0.02}, "volume_above_measured_percent": 7.0}, {"method": "PBE+D3", "program": "our DFT code", "values": {"formation energy": -0.162}, "minus_measured": {"formation energy": -0.004}, "volume_above_measured_percent": 2.4, "vCPU_hours": 0.056, "longest_run": "Our DFT code, PBE+D3 relaxation (4 atoms, 2,700 k-points, 5 steps): 14 s on 4 vCPUs (AMD EPYC)"}, {"method": "rev-vdW-DF2", "program": "VASP 6.6.1", "values": {"formation energy": -0.184}, "minus_measured": {"formation energy": -0.026}, "volume_above_measured_percent": 4.7}, {"method": "revPBE+D3", "program": "our DFT code", "values": {"formation energy": -0.121}, "minus_measured": {"formation energy": 0.037}, "volume_above_measured_percent": 0.6, "vCPU_hours": 0.063, "longest_run": "Our DFT code, revPBE+D3 relaxation (4 atoms, 3,072 k-points, 6 steps): 19 s on 4 vCPUs (AMD EPYC)"}, {"method": "rVV10", "program": "VASP 6.6.1", "values": {"formation energy": -0.175}, "minus_measured": {"formation energy": -0.017}, "volume_above_measured_percent": 10.6}, {"method": "vdW-DF-cx", "program": "VASP 6.6.1", "values": {"formation energy": -0.166}, "minus_measured": {"formation energy": -0.008}, "volume_above_measured_percent": 1.8}, {"method": "vdW-DF2", "program": "VASP 6.6.1", "values": {"formation energy": -0.156}, "minus_measured": {"formation energy": 0.002}, "volume_above_measured_percent": 23.2}, {"method": "vdW-DF3-opt2", "program": "VASP 6.6.1", "values": {"formation energy": -0.18}, "minus_measured": {"formation energy": -0.022}, "volume_above_measured_percent": 4.2}, {"method": "BEEF-vdW, with its ensemble's spread", "program": "VASP 6.6.1", "relaxed_again_from": "r²SCAN", "uncertainty_of_the_calculation": {"formation energy": 0.07}, "values": {"formation energy": -0.138}, "minus_measured": {"formation energy": 0.02}}], "meta-GGAs": [{"method": "LAK", "program": "VASP 6.6.1", "values": {"formation energy": 0.012}, "minus_measured": {"formation energy": 0.17}, "volume_above_measured_percent": 12.7}, {"method": "MS2", "program": "VASP 6.6.1", "values": {"formation energy": -0.199}, "minus_measured": {"formation energy": -0.041}, "volume_above_measured_percent": 2.3}, {"method": "OFR2", "program": "VASP 6.6.1", "notes": ["In our tests this functional took one or more elements, which it isn't run on, to energies that seem too low by over 0.1 eV per atom. A compound could do the same."], "values": {"formation energy": -0.166}, "minus_measured": {"formation energy": -0.008}, "volume_above_measured_percent": 1.1}, {"method": "r²SCAN", "program": "our DFT code", "values": {"formation energy": -0.13, "cohesive energy": 3.47}, "minus_measured": {"formation energy": 0.028, "cohesive energy": -0.15}, "volume_above_measured_percent": 2.9, "vCPU_hours": 0.12, "longest_run": "Our DFT code, r²SCAN relaxation (4 atoms, 2,700 k-points, 5 steps): 27 s on 4 vCPUs (Intel Xeon 6975P-C)"}, {"method": "r²SCAN", "program": "VASP 6.6.1", "values": {"formation energy": -0.131, "cohesive energy": 3.44}, "minus_measured": {"formation energy": 0.027, "cohesive energy": -0.18}, "volume_above_measured_percent": 3.1}, {"method": "r²SCAN", "program": "ABINIT 10.8.3", "values": {"formation energy": -0.132}, "minus_measured": {"formation energy": 0.026}, "volume_above_measured_percent": 3.1}, {"method": "r²SCAN+D3", "program": "our DFT code", "values": {"formation energy": -0.132}, "minus_measured": {"formation energy": 0.026}, "volume_above_measured_percent": 1.1, "vCPU_hours": 0.079, "longest_run": "Our DFT code, r²SCAN+D3 single point with band energies (4 atoms, 567 k-points, bands at 201 k-points): 10 s on 4 vCPUs (AMD EPYC)"}, {"method": "r²SCAN+D4", "program": "our DFT code", "values": {"formation energy": -0.132}, "minus_measured": {"formation energy": 0.026}, "volume_above_measured_percent": 1.7, "vCPU_hours": 0.08, "longest_run": "Our DFT code, r²SCAN+D4 single point with band energies (4 atoms, 567 k-points, bands at 201 k-points): 11 s on 4 vCPUs (AMD EPYC)"}, {"method": "r²SCAN+rVV10", "program": "our DFT code", "values": {"formation energy": -0.136, "cohesive energy": 3.78}, "minus_measured": {"formation energy": 0.022, "cohesive energy": 0.16}, "volume_above_measured_percent": 1.2, "vCPU_hours": 0.089, "longest_run": "Our DFT code, r²SCAN+rVV10 single point with band energies (4 atoms, 567 k-points, bands at 201 k-points): 11 s on 4 vCPUs (AMD EPYC)"}, {"method": "SCAN", "program": "VASP 6.6.1", "values": {"formation energy": -0.211}, "minus_measured": {"formation energy": -0.053}, "volume_above_measured_percent": -0.3}, {"method": "r²SCAN+rVV10, corrected for spin–orbit coupling", "program": "our DFT code", "structure_from": "r²SCAN+rVV10", "spin_orbit_shift_from": {"formation energy": "r²SCAN+rVV10+SOC in our DFT code", "cohesive energy": "r²SCAN+rVV10+SOC in our DFT code"}, "values": {"formation energy": -0.144}, "minus_measured": {"formation energy": 0.014}, "vCPU_hours": 0.04, "longest_run": "Our DFT code, r²SCAN+rVV10+SOC single point with density of states (4 atoms, 1,859 k-points): 9 s on 16 vCPUs (AMD EPYC)"}, {"method": "r²SCAN, corrected for spin–orbit coupling", "program": "our DFT code", "structure_from": "r²SCAN", "spin_orbit_shift_from": {"formation energy": "r²SCAN+SOC in our DFT code", "cohesive energy": "r²SCAN+SOC in our DFT code"}, "values": {"formation energy": -0.138}, "minus_measured": {"formation energy": 0.02}, "vCPU_hours": 0.036, "longest_run": "Our DFT code, r²SCAN+SOC single point with density of states (4 atoms, 1,690 k-points): 8 s on 16 vCPUs (AMD EPYC)"}], "hybrid functionals": [{"method": "B3LYP", "program": "our DFT code", "values": {"formation energy": -0.088}, "minus_measured": {"formation energy": 0.07}, "volume_above_measured_percent": 11.5, "vCPU_hours": 0.93, "longest_run": "Our DFT code, B3LYP relaxation (4 atoms, 294 k-points, 5 steps): 3.1 min on 16 vCPUs (Intel Xeon)"}, {"method": "HSE06", "program": "our DFT code", "values": {"formation energy": -0.131}, "minus_measured": {"formation energy": 0.027}, "volume_above_measured_percent": 3.6, "vCPU_hours": 0.72, "longest_run": "Our DFT code, HSE06 relaxation (4 atoms, 294 k-points, 4 steps): 2.2 min on 16 vCPUs (Intel Xeon)"}, {"method": "HSE06", "program": "VASP 6.6.1", "values": {"formation energy": -0.126}, "minus_measured": {"formation energy": 0.032}, "volume_above_measured_percent": 3.4}, {"method": "HSE06+D3", "program": "our DFT code", "values": {"formation energy": -0.143}, "minus_measured": {"formation energy": 0.015}, "volume_above_measured_percent": -1.9, "vCPU_hours": 0.83, "longest_run": "Our DFT code, HSE06+D3 relaxation (4 atoms, 294 k-points, 5 steps): 2.8 min on 16 vCPUs (AMD EPYC)"}, {"method": "HSEsol", "program": "our DFT code", "values": {"formation energy": -0.149}, "minus_measured": {"formation energy": 0.009}, "volume_above_measured_percent": 0.1, "vCPU_hours": 0.44, "longest_run": "Our DFT code, HSEsol relaxation (4 atoms, 294 k-points, 5 steps): 75 s on 16 vCPUs (AMD EPYC)"}, {"method": "PBE0", "program": "our DFT code", "values": {"formation energy": -0.11}, "minus_measured": {"formation energy": 0.048}, "volume_above_measured_percent": 3.5, "vCPU_hours": 0.8, "longest_run": "Our DFT code, PBE0 relaxation (4 atoms, 294 k-points, 4 steps): 2.6 min on 16 vCPUs (AMD EPYC)"}, {"method": "r²SCAN0", "program": "our DFT code", "values": {"formation energy": -0.074}, "minus_measured": {"formation energy": 0.084}, "volume_above_measured_percent": 1.6, "vCPU_hours": 0.51, "longest_run": "Our DFT code, r²SCAN0 relaxation (4 atoms, 294 k-points, 4 steps): 91 s on 16 vCPUs (AMD EPYC)"}, {"method": "r²SCANh", "program": "our DFT code", "values": {"formation energy": -0.109}, "minus_measured": {"formation energy": 0.049}, "volume_above_measured_percent": 2.7, "vCPU_hours": 0.63, "longest_run": "Our DFT code, r²SCANh relaxation (4 atoms, 294 k-points, 4 steps): 1.9 min on 16 vCPUs (Intel Xeon)"}, {"method": "HSE06, corrected for spin–orbit coupling", "program": "our DFT code", "structure_from": "HSE06", "spin_orbit_shift_from": {"formation energy": "r²SCAN+SOC in our DFT code"}, "values": {"formation energy": -0.138}, "minus_measured": {"formation energy": 0.02}, "vCPU_hours": 0.084, "longest_run": "Our DFT code, r²SCAN+SOC single point with density of states (4 atoms, 1,859 k-points): 19 s on 16 vCPUs (AMD EPYC)"}], "the RPA": [{"method": "RPA", "program": "VASP 6.6.1", "structure_from": "r²SCAN", "qualified_as": {"formation energy": "from white Sn"}, "uncertainty_of_the_calculation": {"formation energy": 0.03, "cohesive energy": 0.08}, "notes": ["The RPA's orbitals, r²SCAN's and not PBEsol's, were chosen here partly because they matched measured energies and volumes slightly better, in tests that may have included this crystal."], "values": {"formation energy": -0.15, "cohesive energy": 3.43}, "minus_measured": {"formation energy": 0.01, "cohesive energy": -0.19}}]}, "without_a_value": [{"methods": ["revTPSS in VASP"], "why": "Our set-up doesn't run it."}, {"methods": ["r²SCAN-L in VASP"], "why": "Our set-up doesn't run it."}, {"methods": ["AFQMC on cohesion, on r²SCAN in our DFT code"], "why": "Our set-up doesn't run it: As it's set up here, AFQMC walks closed shells at one k-point, so it takes only an insulator without moments, and this crystal isn't one."}, {"methods": ["diffusion Monte Carlo on cohesion, on r²SCAN in our DFT code"], "why": "Our set-up doesn't run it: As it's set up here, diffusion Monte Carlo takes only an insulator without moments, and this crystal isn't one."}]}